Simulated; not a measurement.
{"formula": "I", "space_group": "Cmce", "property": "cell", "units": {"volume": "Å³ per atom", "a": "Å", "b": "Å", "c": "Å"}, "notes": ["The measured volume is a single paper's, mostly at room temperature, and other papers' can differ from it by 1 or 2%.", "A calculated cell leaves out zero-point and thermal expansion, unless its method names them.", "The starting structure is a measured one from the Crystallography Open Database, with 4 atoms in the primitive cell.", "A method without structure_from relaxed the crystal itself. Its time sums all of its runs on this crystal, with any search of magnetic orders. A method with structure_from starts from that ground state, whose runs its time leaves out, and so does one with relaxed_again_from, which then relaxes the crystal by its own method. Runs on elements and free atoms, which many crystals share, are mostly left out too. Machines differ, so like runs' times can differ severalfold. K-points are counted before symmetry."], "caution": "Some of these results are doubtful; see the notes after them.", "measured": [{"quantity": "volume", "value": 42.53, "conditions": "at an unlisted temperature", "source": "Harris et al., Journal of the American Chemical Society, 1928; COD 1010091", "remark": "Cells that old were often given in kX units, and so may be 0.2% too short."}, {"quantity": "a", "value": 7.255, "conditions": "at an unlisted temperature", "source": "Harris et al., Journal of the American Chemical Society, 1928; COD 1010091"}, {"quantity": "b", "value": 4.795, "conditions": "at an unlisted temperature", "source": "Harris et al., Journal of the American Chemical Society, 1928; COD 1010091"}, {"quantity": "c", "value": 9.78, "conditions": "at an unlisted temperature", "source": "Harris et al., Journal of the American Chemical Society, 1928; COD 1010091"}], "calculated": {"the local density approximation": [{"method": "LDA", "program": "our DFT code", "values": {"volume": 36.87, "a": 7.146, "b": 4.333, "c": 9.524}, "minus_measured": {"volume": -5.66, "a": -0.109, "b": -0.462, "c": -0.256}, "volume_above_measured_percent": -13.3, "vCPU_hours": 0.13, "longest_run": "Our DFT code, LDA relaxation (4 atoms, 288 k-points, 8 steps): 44 s on 4 vCPUs (Intel Xeon)"}], "GGAs": [{"method": "AM05", "program": "VASP 6.6.1", "caution": "Some of these results are doubtful; see the notes after them.", "values": {"volume": 93.39}, "minus_measured": {"volume": 50.86}, "volume_above_measured_percent": 119.6}, {"method": "BLYP", "program": "our DFT code", "caution": "Some of these results are doubtful; see the notes after them.", "values": {"volume": 105.45}, "minus_measured": {"volume": 62.92}, "volume_above_measured_percent": 148.0, "vCPU_hours": 0.43, "longest_run": "Our DFT code, BLYP relaxation (4 atoms, 120 k-points, 19 steps): 2.9 min on 4 vCPUs (AMD EPYC)"}, {"method": "PBE", "program": "VASP 6.6.1", "caution": "Some of these results are doubtful; see the notes after them.", "values": {"volume": 51.78, "a": 9.134, "b": 4.615, "c": 9.827}, "minus_measured": {"volume": 9.25, "a": 1.879, "b": -0.18, "c": 0.047}, "volume_above_measured_percent": 21.8}, {"method": "PBE", "program": "our DFT code", "caution": "Some of these results are doubtful; see the notes after them.", "values": {"volume": 51.53, "a": 9.093, "b": 4.615, "c": 9.824}, "minus_measured": {"volume": 9.0, "a": 1.838, "b": -0.18, "c": 0.044}, "volume_above_measured_percent": 21.2, "vCPU_hours": 0.26, "longest_run": "Our DFT code, PBE relaxation (4 atoms, 192 k-points, 14 steps): 2.5 min on 4 vCPUs (Intel Xeon)"}, {"method": "PBEsol", "program": "our DFT code", "values": {"volume": 39.66, "a": 7.506, "b": 4.389, "c": 9.63}, "minus_measured": {"volume": -2.87, "a": 0.251, "b": -0.406, "c": -0.15}, "volume_above_measured_percent": -6.8, "vCPU_hours": 0.18, "longest_run": "Our DFT code, PBEsol relaxation (4 atoms, 147 k-points, 9 steps): 60 s on 4 vCPUs (Intel Xeon)"}, {"method": "PBEsol", "program": "VASP 6.6.1", "values": {"volume": 39.74, "a": 7.512, "b": 4.396, "c": 9.626}, "minus_measured": {"volume": -2.79, "a": 0.257, "b": -0.399, "c": -0.154}, "volume_above_measured_percent": -6.6}, {"method": "revPBE", "program": "our DFT code", "caution": "Some of these results are doubtful; see the notes after them.", "values": {"volume": 76.59}, "minus_measured": {"volume": 34.06}, "volume_above_measured_percent": 80.1, "vCPU_hours": 0.21, "longest_run": "Our DFT code, revPBE relaxation (4 atoms, 144 k-points, 5 steps): 69 s on 4 vCPUs (Intel Xeon)"}, {"method": "RPBE", "program": "our DFT code", "caution": "Some of these results are doubtful; see the notes after them.", "values": {"volume": 68.62}, "minus_measured": {"volume": 26.09}, "volume_above_measured_percent": 61.4, "vCPU_hours": 0.28, "longest_run": "Our DFT code, RPBE relaxation (4 atoms, 75 k-points, 22 steps): 1.9 min on 4 vCPUs (Intel Xeon)"}], "GGAs with dispersion forces": [{"method": "BEEF-vdW", "program": "VASP 6.6.1", "values": {"volume": 49.95, "a": 8.283, "b": 4.867, "c": 9.913}, "minus_measured": {"volume": 7.42, "a": 1.028, "b": 0.072, "c": 0.133}, "volume_above_measured_percent": 17.5}, {"method": "optB86b-vdW", "program": "VASP 6.6.1", "values": {"volume": 40.03, "a": 7.321, "b": 4.515, "c": 9.687}, "minus_measured": {"volume": -2.5, "a": 0.066, "b": -0.28, "c": -0.093}, "volume_above_measured_percent": -5.9}, {"method": "optB88-vdW", "program": "VASP 6.6.1", "values": {"volume": 41.26, "a": 7.402, "b": 4.581, "c": 9.733}, "minus_measured": {"volume": -1.27, "a": 0.147, "b": -0.214, "c": -0.047}, "volume_above_measured_percent": -3.0}, {"method": "PBE+D3", "program": "our DFT code", "values": {"volume": 39.73, "a": 7.347, "b": 4.484, "c": 9.647}, "minus_measured": {"volume": -2.8, "a": 0.092, "b": -0.311, "c": -0.133}, "volume_above_measured_percent": -6.6, "vCPU_hours": 0.12, "longest_run": "Our DFT code, PBE+D3 relaxation (4 atoms, 75 k-points, 9 steps): 30 s on 4 vCPUs (Intel Xeon)"}, {"method": "rev-vdW-DF2", "program": "VASP 6.6.1", "values": {"volume": 40.2, "a": 7.336, "b": 4.524, "c": 9.689}, "minus_measured": {"volume": -2.33, "a": 0.081, "b": -0.271, "c": -0.091}, "volume_above_measured_percent": -5.5}, {"method": "revPBE+D3", "program": "our DFT code", "values": {"volume": 38.6, "a": 7.148, "b": 4.482, "c": 9.638}, "minus_measured": {"volume": -3.93, "a": -0.107, "b": -0.313, "c": -0.142}, "volume_above_measured_percent": -9.2, "vCPU_hours": 0.21, "longest_run": "Our DFT code, revPBE+D3 relaxation (4 atoms, 300 k-points, 8 steps): 1.7 min on 4 vCPUs (Intel Xeon)"}, {"method": "rVV10", "program": "VASP 6.6.1", "values": {"volume": 41.47, "a": 7.384, "b": 4.598, "c": 9.772}, "minus_measured": {"volume": -1.06, "a": 0.129, "b": -0.197, "c": -0.008}, "volume_above_measured_percent": -2.5}, {"method": "vdW-DF-cx", "program": "VASP 6.6.1", "values": {"volume": 38.84, "a": 7.232, "b": 4.454, "c": 9.646}, "minus_measured": {"volume": -3.69, "a": -0.023, "b": -0.341, "c": -0.134}, "volume_above_measured_percent": -8.7}, {"method": "vdW-DF2", "program": "VASP 6.6.1", "values": {"volume": 47.39, "a": 7.801, "b": 4.855, "c": 10.01}, "minus_measured": {"volume": 4.86, "a": 0.546, "b": 0.06, "c": 0.23}, "volume_above_measured_percent": 11.4}, {"method": "vdW-DF3-opt2", "program": "VASP 6.6.1", "values": {"volume": 39.44, "a": 7.259, "b": 4.497, "c": 9.665}, "minus_measured": {"volume": -3.09, "a": 0.004, "b": -0.298, "c": -0.115}, "volume_above_measured_percent": -7.3}], "meta-GGAs": [{"method": "LAK", "program": "VASP 6.6.1", "values": {"volume": 46.16, "a": 7.601, "b": 4.887, "c": 9.941}, "minus_measured": {"volume": 3.63, "a": 0.346, "b": 0.092, "c": 0.161}, "volume_above_measured_percent": 8.5}, {"method": "MS2", "program": "VASP 6.6.1", "values": {"volume": 44.84, "a": 7.941, "b": 4.56, "c": 9.906}, "minus_measured": {"volume": 2.31, "a": 0.686, "b": -0.235, "c": 0.126}, "volume_above_measured_percent": 5.4}, {"method": "OFR2", "program": "VASP 6.6.1", "values": {"volume": 40.52, "a": 7.453, "b": 4.477, "c": 9.717}, "minus_measured": {"volume": -2.01, "a": 0.198, "b": -0.318, "c": -0.063}, "volume_above_measured_percent": -4.7}, {"method": "revTPSS", "program": "VASP 6.6.1", "values": {"volume": 45.49, "a": 8.1, "b": 4.527, "c": 9.925}, "minus_measured": {"volume": 2.96, "a": 0.845, "b": -0.268, "c": 0.145}, "volume_above_measured_percent": 7.0}, {"method": "r²SCAN", "program": "our DFT code", "values": {"volume": 44.22, "a": 7.744, "b": 4.635, "c": 9.857}, "minus_measured": {"volume": 1.69, "a": 0.489, "b": -0.16, "c": 0.077}, "volume_above_measured_percent": 4.0, "vCPU_hours": 0.19, "longest_run": "Our DFT code, r²SCAN relaxation (4 atoms, 216 k-points, 8 steps): 1.8 min on 4 vCPUs (Intel Xeon)"}, {"method": "r²SCAN", "program": "VASP 6.6.1", "values": {"volume": 44.17, "a": 7.745, "b": 4.631, "c": 9.851}, "minus_measured": {"volume": 1.64, "a": 0.49, "b": -0.164, "c": 0.071}, "volume_above_measured_percent": 3.9}, {"method": "r²SCAN", "program": "ABINIT 10.8.3", "values": {"volume": 43.86, "a": 7.768, "b": 4.603, "c": 9.814}, "minus_measured": {"volume": 1.33, "a": 0.513, "b": -0.192, "c": 0.034}, "volume_above_measured_percent": 3.1}, {"method": "r²SCAN+D3", "program": "our DFT code", "values": {"volume": 41.65, "a": 7.453, "b": 4.572, "c": 9.778}, "minus_measured": {"volume": -0.88, "a": 0.198, "b": -0.223, "c": -0.002}, "volume_above_measured_percent": -2.1, "vCPU_hours": 0.1, "longest_run": "Our DFT code, r²SCAN+D3 relaxation (4 atoms, 252 k-points, 8 steps): 45 s on 4 vCPUs (Intel Xeon)"}, {"method": "r²SCAN+D4", "program": "our DFT code", "values": {"volume": 42.19, "a": 7.514, "b": 4.586, "c": 9.795}, "minus_measured": {"volume": -0.34, "a": 0.259, "b": -0.209, "c": 0.015}, "volume_above_measured_percent": -0.8, "vCPU_hours": 0.11, "longest_run": "Our DFT code, r²SCAN+D4 relaxation (4 atoms, 252 k-points, 8 steps): 48 s on 4 vCPUs (Intel Xeon)"}, {"method": "r²SCAN+rVV10", "program": "our DFT code", "values": {"volume": 40.67, "a": 7.337, "b": 4.545, "c": 9.757}, "minus_measured": {"volume": -1.86, "a": 0.082, "b": -0.25, "c": -0.023}, "volume_above_measured_percent": -4.4, "vCPU_hours": 0.22, "longest_run": "Our DFT code, r²SCAN+rVV10 relaxation (4 atoms, 252 k-points, 8 steps): 57 s on 4 vCPUs (Intel Xeon)"}, {"method": "r²SCAN-L", "program": "VASP 6.6.1", "values": {"volume": 44.18, "a": 7.687, "b": 4.658, "c": 9.871}, "minus_measured": {"volume": 1.65, "a": 0.432, "b": -0.137, "c": 0.091}, "volume_above_measured_percent": 3.9}, {"method": "SCAN", "program": "VASP 6.6.1", "values": {"volume": 43.01, "a": 7.67, "b": 4.572, "c": 9.811}, "minus_measured": {"volume": 0.48, "a": 0.415, "b": -0.223, "c": 0.031}, "volume_above_measured_percent": 1.1}], "hybrid functionals": [{"method": "B3LYP", "program": "our DFT code", "caution": "Some of these results are doubtful; see the notes after them.", "values": {"volume": 95.58}, "minus_measured": {"volume": 53.05}, "volume_above_measured_percent": 124.7, "vCPU_hours": 7.9, "longest_run": "Our DFT code, B3LYP relaxation (4 atoms, 32 k-points, 27 steps): 17 min on 16 vCPUs (AMD EPYC)"}, {"method": "HSE06", "program": "our DFT code", "values": {"volume": 49.09, "a": 8.435, "b": 4.696, "c": 9.916}, "minus_measured": {"volume": 6.56, "a": 1.18, "b": -0.099, "c": 0.136}, "volume_above_measured_percent": 15.4, "vCPU_hours": 2.1, "longest_run": "Our DFT code, HSE06 relaxation (4 atoms, 32 k-points, 10 steps): 4.1 min on 16 vCPUs (AMD EPYC)"}, {"method": "HSE06", "program": "VASP 6.6.1", "values": {"volume": 48.56, "a": 8.326, "b": 4.746, "c": 9.833}, "minus_measured": {"volume": 6.03, "a": 1.071, "b": -0.049, "c": 0.053}, "volume_above_measured_percent": 14.2}, {"method": "HSE06+D3", "program": "our DFT code", "values": {"volume": 38.9, "a": 7.13, "b": 4.528, "c": 9.64}, "minus_measured": {"volume": -3.63, "a": -0.125, "b": -0.267, "c": -0.14}, "volume_above_measured_percent": -8.5, "vCPU_hours": 4.6, "longest_run": "Our DFT code, HSE06+D3 relaxation (4 atoms, 30 k-points, 8 steps): 16 min on 16 vCPUs (AMD EPYC)"}, {"method": "HSEsol", "program": "our DFT code", "values": {"volume": 41.06, "a": 7.501, "b": 4.505, "c": 9.718}, "minus_measured": {"volume": -1.47, "a": 0.246, "b": -0.29, "c": -0.062}, "volume_above_measured_percent": -3.5, "vCPU_hours": 1.5, "longest_run": "Our DFT code, HSEsol relaxation (4 atoms, 32 k-points, 7 steps): 2.5 min on 16 vCPUs (AMD EPYC)"}, {"method": "PBE0", "program": "our DFT code", "values": {"volume": 48.99, "a": 8.356, "b": 4.718, "c": 9.942}, "minus_measured": {"volume": 6.46, "a": 1.101, "b": -0.077, "c": 0.162}, "volume_above_measured_percent": 15.2, "vCPU_hours": 2.0, "longest_run": "Our DFT code, PBE0 relaxation (4 atoms, 32 k-points, 11 steps): 4.2 min on 16 vCPUs (AMD EPYC)"}, {"method": "r²SCAN0", "program": "our DFT code", "values": {"volume": 44.75, "a": 7.624, "b": 4.72, "c": 9.949}, "minus_measured": {"volume": 2.22, "a": 0.369, "b": -0.075, "c": 0.169}, "volume_above_measured_percent": 5.2, "vCPU_hours": 1.7, "longest_run": "Our DFT code, r²SCAN0 relaxation (4 atoms, 32 k-points, 9 steps): 3.9 min on 16 vCPUs (AMD EPYC)"}, {"method": "r²SCANh", "program": "our DFT code", "values": {"volume": 44.53, "a": 7.711, "b": 4.664, "c": 9.905}, "minus_measured": {"volume": 2.0, "a": 0.456, "b": -0.131, "c": 0.125}, "volume_above_measured_percent": 4.7, "vCPU_hours": 1.2, "longest_run": "Our DFT code, r²SCANh relaxation (4 atoms, 32 k-points, 7 steps): 2.1 min on 16 vCPUs (AMD EPYC)"}]}, "notes_on_the_results": {"notes_on_several_methods": [{"methods": ["AM05", "BLYP", "PBE", "revPBE", "RPBE", "B3LYP"], "note": "Its relaxation moved far from the starting structure, so its bonding may differ from the real crystal's."}, {"methods": ["AM05", "BLYP", "PBE", "revPBE", "RPBE", "B3LYP"], "note": "Its layers, chains or molecules are all but unbound in this functional, so its volume probably depends on where the relaxation stopped."}]}}